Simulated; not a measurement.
{"formula": "NaAsS2", "space_group": "P2_1/c", "property": "cell", "units": {"volume": "Å³ per atom", "a": "Å", "b": "Å", "c": "Å", "β": "degrees"}, "notes": ["The measured volume is a single paper's, mostly at room temperature, and other papers' can differ from it by 1 or 2%.", "A calculated cell leaves out zero-point and thermal expansion, unless its method names them.", "The starting structure is a measured one from the Crystallography Open Database, with 16 atoms in the primitive cell.", "The measured cell has been carried to the calculated one's setting, which needn't be its paper's.", "A method without structure_from relaxed the crystal itself. Its time sums all of its runs on this crystal, with any search of magnetic orders. A method with structure_from starts from that ground state, whose runs its time leaves out, and so does one with relaxed_again_from, which then relaxes the crystal by its own method. Runs on elements and free atoms, which many crystals share, are mostly left out too. Machines differ, so like runs' times can differ severalfold. K-points are counted before symmetry."], "caution": "Some of these results are doubtful; see the notes after them.", "measured": [{"quantity": "volume", "value": 23.0, "conditions": "at an unlisted temperature", "source": "Palazzi and Jaulmes, Acta Crystallographica B 33, 908, 1977; COD 2107325"}, {"quantity": "a", "value": 5.859, "conditions": "at an unlisted temperature", "source": "Palazzi and Jaulmes, Acta Crystallographica B 33, 908, 1977; COD 2107325"}, {"quantity": "b", "value": 11.291, "conditions": "at an unlisted temperature", "source": "Palazzi and Jaulmes, Acta Crystallographica B 33, 908, 1977; COD 2107325"}, {"quantity": "c", "value": 5.569, "conditions": "at an unlisted temperature", "source": "Palazzi and Jaulmes, Acta Crystallographica B 33, 908, 1977; COD 2107325"}, {"quantity": "β", "value": 92.95, "conditions": "at an unlisted temperature", "source": "Palazzi and Jaulmes, Acta Crystallographica B 33, 908, 1977; COD 2107325"}], "calculated": {"the local density approximation": [{"method": "LDA", "program": "our DFT code", "values": {"volume": 21.11, "a": 5.656, "b": 11.028, "c": 5.419, "β": 92.37}, "minus_measured": {"volume": -1.89, "a": -0.203, "b": -0.263, "c": -0.15, "β": -0.58}, "volume_above_measured_percent": -8.2, "vCPU_hours": 0.19, "longest_run": "Our DFT code, LDA relaxation (16 atoms, 24 k-points, 9 steps): 29 s on 4 vCPUs (Intel Xeon)"}], "GGAs": [{"method": "AM05", "program": "VASP 6.6.1", "values": {"volume": 24.13, "a": 5.96, "b": 11.65, "c": 5.562, "β": 89.55}, "minus_measured": {"volume": 1.13, "a": 0.101, "b": 0.359, "c": -0.007, "β": -3.4}, "volume_above_measured_percent": 5.0}, {"method": "BLYP", "program": "our DFT code", "caution": "Some of these results are doubtful; see the notes after them.", "values": {"volume": 26.86, "a": 6.156, "b": 12.035, "c": 5.805, "β": 87.61}, "minus_measured": {"volume": 3.86, "a": 0.297, "b": 0.744, "c": 0.236, "β": -5.34}, "volume_above_measured_percent": 16.8, "vCPU_hours": 0.19, "longest_run": "Our DFT code, BLYP relaxation (16 atoms, 24 k-points, 8 steps): 32 s on 4 vCPUs (Intel Xeon)"}, {"method": "PBE", "program": "VASP 6.6.1", "values": {"volume": 24.76, "a": 5.982, "b": 11.737, "c": 5.643, "β": 88.99}, "minus_measured": {"volume": 1.76, "a": 0.123, "b": 0.446, "c": 0.074, "β": -3.96}, "volume_above_measured_percent": 7.7}, {"method": "PBE", "program": "our DFT code", "values": {"volume": 24.76, "a": 5.981, "b": 11.742, "c": 5.642, "β": 88.9}, "minus_measured": {"volume": 1.76, "a": 0.122, "b": 0.451, "c": 0.073, "β": -4.05}, "volume_above_measured_percent": 7.7, "vCPU_hours": 0.16, "longest_run": "Our DFT code, PBE relaxation (16 atoms, 24 k-points, 7 steps): 27 s on 4 vCPUs (Intel Xeon)"}, {"method": "PBEsol", "program": "our DFT code", "values": {"volume": 22.64, "a": 5.812, "b": 11.325, "c": 5.506, "β": 91.55}, "minus_measured": {"volume": -0.36, "a": -0.047, "b": 0.034, "c": -0.063, "β": -1.4}, "volume_above_measured_percent": -1.5, "vCPU_hours": 0.2, "longest_run": "Our DFT code, PBEsol relaxation (16 atoms, 24 k-points, 9 steps): 29 s on 4 vCPUs (Intel Xeon)"}, {"method": "PBEsol", "program": "VASP 6.6.1", "values": {"volume": 22.74, "a": 5.817, "b": 11.362, "c": 5.507, "β": 91.21}, "minus_measured": {"volume": -0.26, "a": -0.042, "b": 0.071, "c": -0.062, "β": -1.74}, "volume_above_measured_percent": -1.1}, {"method": "revPBE", "program": "our DFT code", "caution": "Some of these results are doubtful; see the notes after them.", "values": {"volume": 27.03, "a": 6.207, "b": 12.093, "c": 5.767, "β": 87.52}, "minus_measured": {"volume": 4.03, "a": 0.348, "b": 0.802, "c": 0.198, "β": -5.43}, "volume_above_measured_percent": 17.5, "vCPU_hours": 0.19, "longest_run": "Our DFT code, revPBE relaxation (16 atoms, 24 k-points, 9 steps): 36 s on 4 vCPUs (Intel Xeon)"}, {"method": "RPBE", "program": "our DFT code", "caution": "Some of these results are doubtful; see the notes after them.", "values": {"volume": 27.46, "a": 6.246, "b": 12.157, "c": 5.792, "β": 87.26}, "minus_measured": {"volume": 4.46, "a": 0.387, "b": 0.866, "c": 0.223, "β": -5.69}, "volume_above_measured_percent": 19.4, "vCPU_hours": 0.23, "longest_run": "Our DFT code, RPBE relaxation (16 atoms, 24 k-points, 9 steps): 33 s on 4 vCPUs (Intel Xeon)"}], "GGAs with dispersion forces": [{"method": "BEEF-vdW", "program": "VASP 6.6.1", "values": {"volume": 24.88, "a": 5.924, "b": 11.771, "c": 5.711, "β": 88.25}, "minus_measured": {"volume": 1.88, "a": 0.065, "b": 0.48, "c": 0.142, "β": -4.7}, "volume_above_measured_percent": 8.2}, {"method": "optB86b-vdW", "program": "VASP 6.6.1", "values": {"volume": 22.96, "a": 5.785, "b": 11.405, "c": 5.569, "β": 90.72}, "minus_measured": {"volume": -0.04, "a": -0.074, "b": 0.114, "c": 0.0, "β": -2.23}, "volume_above_measured_percent": -0.1}, {"method": "optB88-vdW", "program": "VASP 6.6.1", "values": {"volume": 23.25, "a": 5.762, "b": 11.479, "c": 5.624, "β": 89.93}, "minus_measured": {"volume": 0.25, "a": -0.097, "b": 0.188, "c": 0.055, "β": -3.02}, "volume_above_measured_percent": 1.1}, {"method": "PBE+D3", "program": "our DFT code", "values": {"volume": 22.04, "a": 5.734, "b": 11.167, "c": 5.513, "β": 92.59}, "minus_measured": {"volume": -0.96, "a": -0.125, "b": -0.124, "c": -0.056, "β": -0.36}, "volume_above_measured_percent": -4.2, "vCPU_hours": 0.21, "longest_run": "Our DFT code, PBE+D3 relaxation (16 atoms, 24 k-points, 9 steps): 32 s on 4 vCPUs (Intel Xeon)"}, {"method": "rev-vdW-DF2", "program": "VASP 6.6.1", "values": {"volume": 23.12, "a": 5.798, "b": 11.434, "c": 5.58, "β": 90.44}, "minus_measured": {"volume": 0.12, "a": -0.061, "b": 0.143, "c": 0.011, "β": -2.51}, "volume_above_measured_percent": 0.5}, {"method": "revPBE+D3", "program": "our DFT code", "values": {"volume": 21.2, "a": 5.686, "b": 10.899, "c": 5.49, "β": 94.45}, "minus_measured": {"volume": -1.8, "a": -0.173, "b": -0.392, "c": -0.079, "β": 1.5}, "volume_above_measured_percent": -7.8, "vCPU_hours": 0.24, "longest_run": "Our DFT code, revPBE+D3 relaxation (16 atoms, 24 k-points, 9 steps): 31 s on 4 vCPUs (Intel Xeon)"}, {"method": "rVV10", "program": "VASP 6.6.1", "values": {"volume": 23.23, "a": 5.744, "b": 11.468, "c": 5.643, "β": 90.02}, "minus_measured": {"volume": 0.23, "a": -0.115, "b": 0.177, "c": 0.074, "β": -2.93}, "volume_above_measured_percent": 1.0}, {"method": "vdW-DF-cx", "program": "VASP 6.6.1", "values": {"volume": 22.84, "a": 5.809, "b": 11.332, "c": 5.556, "β": 92.39}, "minus_measured": {"volume": -0.16, "a": -0.05, "b": 0.041, "c": -0.013, "β": -0.56}, "volume_above_measured_percent": -0.7}, {"method": "vdW-DF2", "program": "VASP 6.6.1", "values": {"volume": 25.27, "a": 5.903, "b": 11.803, "c": 5.805, "β": 88.57}, "minus_measured": {"volume": 2.27, "a": 0.044, "b": 0.512, "c": 0.236, "β": -4.38}, "volume_above_measured_percent": 9.9}, {"method": "vdW-DF3-opt2", "program": "VASP 6.6.1", "values": {"volume": 22.78, "a": 5.768, "b": 11.372, "c": 5.557, "β": 90.69}, "minus_measured": {"volume": -0.22, "a": -0.091, "b": 0.081, "c": -0.012, "β": -2.26}, "volume_above_measured_percent": -0.9}], "meta-GGAs": [{"method": "LAK", "program": "VASP 6.6.1", "values": {"volume": 23.87, "a": 5.846, "b": 11.556, "c": 5.653, "β": 90.1}, "minus_measured": {"volume": 0.87, "a": -0.013, "b": 0.265, "c": 0.084, "β": -2.85}, "volume_above_measured_percent": 3.8}, {"method": "MS2", "program": "VASP 6.6.1", "values": {"volume": 23.42, "a": 5.852, "b": 11.518, "c": 5.56, "β": 90.55}, "minus_measured": {"volume": 0.42, "a": -0.007, "b": 0.227, "c": -0.009, "β": -2.4}, "volume_above_measured_percent": 1.8}, {"method": "OFR2", "program": "VASP 6.6.1", "values": {"volume": 22.66, "a": 5.769, "b": 11.356, "c": 5.536, "β": 91.02}, "minus_measured": {"volume": -0.34, "a": -0.09, "b": 0.065, "c": -0.033, "β": -1.93}, "volume_above_measured_percent": -1.4}, {"method": "revTPSS", "program": "VASP 6.6.1", "values": {"volume": 23.8, "a": 5.877, "b": 11.578, "c": 5.598, "β": 90.69}, "minus_measured": {"volume": 0.8, "a": 0.018, "b": 0.287, "c": 0.029, "β": -2.26}, "volume_above_measured_percent": 3.5}, {"method": "r²SCAN", "program": "our DFT code", "values": {"volume": 23.65, "a": 5.855, "b": 11.526, "c": 5.608, "β": 90.65}, "minus_measured": {"volume": 0.65, "a": -0.004, "b": 0.235, "c": 0.039, "β": -2.3}, "volume_above_measured_percent": 2.9, "vCPU_hours": 0.28, "longest_run": "Our DFT code, r²SCAN single point (16 atoms, 24 k-points, spin-polarised): 28 s on 4 vCPUs (Intel Xeon)"}, {"method": "r²SCAN", "program": "VASP 6.6.1", "values": {"volume": 23.57, "a": 5.841, "b": 11.533, "c": 5.598, "β": 90.17}, "minus_measured": {"volume": 0.57, "a": -0.018, "b": 0.242, "c": 0.029, "β": -2.78}, "volume_above_measured_percent": 2.5}, {"method": "r²SCAN", "program": "ABINIT 10.8.3", "values": {"volume": 23.78, "a": 5.861, "b": 11.562, "c": 5.614, "β": 90.25}, "minus_measured": {"volume": 0.78, "a": 0.002, "b": 0.271, "c": 0.045, "β": -2.7}, "volume_above_measured_percent": 3.4}, {"method": "r²SCAN+D3", "program": "our DFT code", "values": {"volume": 22.52, "a": 5.764, "b": 11.269, "c": 5.551, "β": 92.3}, "minus_measured": {"volume": -0.48, "a": -0.095, "b": -0.022, "c": -0.018, "β": -0.65}, "volume_above_measured_percent": -2.1, "vCPU_hours": 0.27, "longest_run": "Our DFT code, r²SCAN+D3 single point (16 atoms, 24 k-points, spin-polarised): 27 s on 4 vCPUs (Intel Xeon)"}, {"method": "r²SCAN+D4", "program": "our DFT code", "values": {"volume": 22.94, "a": 5.796, "b": 11.367, "c": 5.575, "β": 91.69}, "minus_measured": {"volume": -0.06, "a": -0.063, "b": 0.076, "c": 0.006, "β": -1.26}, "volume_above_measured_percent": -0.2, "vCPU_hours": 0.32, "longest_run": "Our DFT code, r²SCAN+D4 single point (16 atoms, 24 k-points, spin-polarised): 32 s on 4 vCPUs (Intel Xeon)"}, {"method": "r²SCAN+rVV10", "program": "our DFT code", "values": {"volume": 22.71, "a": 5.779, "b": 11.307, "c": 5.565, "β": 92.24}, "minus_measured": {"volume": -0.29, "a": -0.08, "b": 0.016, "c": -0.004, "β": -0.71}, "volume_above_measured_percent": -1.3, "vCPU_hours": 0.31, "longest_run": "Our DFT code, r²SCAN+rVV10 single point (16 atoms, 24 k-points, spin-polarised): 31 s on 4 vCPUs (Intel Xeon)"}, {"method": "r²SCAN-L", "program": "VASP 6.6.1", "values": {"volume": 23.44, "a": 5.819, "b": 11.511, "c": 5.6, "β": 89.86}, "minus_measured": {"volume": 0.44, "a": -0.04, "b": 0.22, "c": 0.031, "β": -3.09}, "volume_above_measured_percent": 1.9}, {"method": "SCAN", "program": "VASP 6.6.1", "values": {"volume": 23.22, "a": 5.811, "b": 11.469, "c": 5.575, "β": 90.35}, "minus_measured": {"volume": 0.22, "a": -0.048, "b": 0.178, "c": 0.006, "β": -2.6}, "volume_above_measured_percent": 1.0}], "hybrid functionals": [{"method": "B3LYP", "program": "our DFT code", "caution": "Some of these results are doubtful; see the notes after them.", "values": {"volume": 25.87, "a": 6.086, "b": 11.894, "c": 5.722, "β": 87.93}, "minus_measured": {"volume": 2.87, "a": 0.227, "b": 0.603, "c": 0.153, "β": -5.02}, "volume_above_measured_percent": 12.5, "vCPU_hours": 1.7, "longest_run": "Our DFT code, B3LYP relaxation (16 atoms, 16 k-points, 9 steps): 3.2 min on 16 vCPUs (Intel Xeon)"}, {"method": "HSE06", "program": "our DFT code", "values": {"volume": 24.29, "a": 5.956, "b": 11.669, "c": 5.593, "β": 89.4}, "minus_measured": {"volume": 1.29, "a": 0.097, "b": 0.378, "c": 0.024, "β": -3.55}, "volume_above_measured_percent": 5.6, "vCPU_hours": 0.65, "longest_run": "Our DFT code, HSE06 relaxation (16 atoms, 16 k-points, 8 steps): 60 s on 16 vCPUs (Intel Xeon)"}, {"method": "HSE06", "program": "VASP 6.6.1", "values": {"volume": 24.19, "a": 5.959, "b": 11.627, "c": 5.585, "β": 89.94}, "minus_measured": {"volume": 1.19, "a": 0.1, "b": 0.336, "c": 0.016, "β": -3.01}, "volume_above_measured_percent": 5.2}, {"method": "HSE06+D3", "program": "our DFT code", "values": {"volume": 21.31, "a": 5.696, "b": 10.99, "c": 5.459, "β": 93.75}, "minus_measured": {"volume": -1.69, "a": -0.163, "b": -0.301, "c": -0.11, "β": 0.8}, "volume_above_measured_percent": -7.3, "vCPU_hours": 0.72, "longest_run": "Our DFT code, HSE06+D3 relaxation (16 atoms, 16 k-points, 8 steps): 38 s on 16 vCPUs (AMD EPYC)"}, {"method": "HSEsol", "program": "our DFT code", "values": {"volume": 22.74, "a": 5.836, "b": 11.328, "c": 5.508, "β": 91.99}, "minus_measured": {"volume": -0.26, "a": -0.023, "b": 0.037, "c": -0.061, "β": -0.96}, "volume_above_measured_percent": -1.1, "vCPU_hours": 3.0, "longest_run": "Our DFT code, HSEsol relaxation (16 atoms, 16 k-points, 8 steps): 8.1 min on 16 vCPUs (Intel Xeon)"}, {"method": "PBE0", "program": "our DFT code", "values": {"volume": 24.22, "a": 5.946, "b": 11.657, "c": 5.592, "β": 89.58}, "minus_measured": {"volume": 1.22, "a": 0.087, "b": 0.366, "c": 0.023, "β": -3.37}, "volume_above_measured_percent": 5.3, "vCPU_hours": 1.5, "longest_run": "Our DFT code, PBE0 relaxation (16 atoms, 16 k-points, 8 steps): 3.9 min on 16 vCPUs (Intel Xeon)"}, {"method": "r²SCAN0", "program": "our DFT code", "values": {"volume": 23.46, "a": 5.868, "b": 11.473, "c": 5.578, "β": 91.27}, "minus_measured": {"volume": 0.46, "a": 0.009, "b": 0.182, "c": 0.009, "β": -1.68}, "volume_above_measured_percent": 2.0, "vCPU_hours": 1.1, "longest_run": "Our DFT code, r²SCAN0 relaxation (16 atoms, 16 k-points, 8 steps): 2.2 min on 16 vCPUs (Intel Xeon)"}, {"method": "r²SCANh", "program": "our DFT code", "values": {"volume": 23.6, "a": 5.856, "b": 11.523, "c": 5.597, "β": 90.74}, "minus_measured": {"volume": 0.6, "a": -0.003, "b": 0.232, "c": 0.028, "β": -2.21}, "volume_above_measured_percent": 2.6, "vCPU_hours": 0.65, "longest_run": "Our DFT code, r²SCANh single point with band energies (16 atoms, 24 k-points, bands at 2 k-points): 48 s on 16 vCPUs (Intel Xeon)"}]}, "notes_on_the_results": {"notes_on_several_methods": [{"methods": ["BLYP", "revPBE", "RPBE", "B3LYP"], "note": "Its relaxation moved far from the starting structure, so its bonding may differ from the real crystal's."}]}}